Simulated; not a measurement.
{"formula": "FeTe2O5Br", "space_group": "P2_1/c", "property": "cell", "units": {"volume": "Å³ per atom", "a": "Å", "b": "Å", "c": "Å", "β": "degrees"}, "notes": ["The measured volume is a single paper's, mostly at room temperature, and other papers' can differ from it by 1 or 2%.", "A calculated cell leaves out zero-point and thermal expansion, unless its method names them.", "The starting structure is a measured one from the Crystallography Open Database, with 72 atoms in the primitive cell.", "The ground states with a U are in r²SCAN+U+rVV10 (U = 2.5 eV on Fe) and PBE+U (U = 3.5 eV on Fe).", "Each ground state has the lowest of a few collinear magnetic orders, which needn't be the real crystal's.", "The measured cell has been carried to the calculated one's setting, which needn't be its paper's.", "A method without structure_from relaxed the crystal itself. Its time sums all of its runs on this crystal, with any search of magnetic orders. A method with structure_from starts from that ground state, whose runs its time leaves out, and so does one with relaxed_again_from, which then relaxes the crystal by its own method. Runs on elements and free atoms, which many crystals share, are mostly left out too. Machines differ, so like runs' times can differ severalfold. K-points are counted before symmetry."], "caution": "Some of these results are doubtful; see the notes after them.", "measured": [{"quantity": "volume", "value": 16.67, "conditions": "at 291 K", "source": "Becker et al., Journal of the American Chemical Society, 2006; COD 4101394"}, {"quantity": "a", "value": 13.396, "conditions": "at 291 K", "source": "Becker et al., Journal of the American Chemical Society, 2006; COD 4101394"}, {"quantity": "b", "value": 6.597, "conditions": "at 291 K", "source": "Becker et al., Journal of the American Chemical Society, 2006; COD 4101394"}, {"quantity": "c", "value": 14.29, "conditions": "at 291 K", "source": "Becker et al., Journal of the American Chemical Society, 2006; COD 4101394"}, {"quantity": "β", "value": 108.12, "conditions": "at 291 K", "source": "Becker et al., Journal of the American Chemical Society, 2006; COD 4101394"}], "calculated": {"the local density approximation": [{"method": "LDA", "program": "our DFT code", "caution": "Some of these results are doubtful; see the notes after them.", "values": {"volume": 15.23}, "minus_measured": {"volume": -1.44}, "volume_above_measured_percent": -8.7, "magnetic_order": "ferrimagnetic", "vCPU_hours": 39, "longest_run": "Our DFT code, LDA relaxation (144 atoms, 12 k-points, spin-polarised, 23 steps): 23 min on 16 vCPUs (AMD EPYC)"}], "GGAs": [{"method": "AM05", "program": "VASP 6.6.1", "values": {"volume": 16.95, "a": 13.471, "b": 6.628, "c": 14.385, "β": 108.19}, "minus_measured": {"volume": 0.28, "a": 0.075, "b": 0.031, "c": 0.095, "β": 0.07}, "volume_above_measured_percent": 1.7, "magnetic_order": "ferrimagnetic, undecided"}, {"method": "BLYP", "program": "our DFT code", "caution": "Some of these results are doubtful; see the notes after them.", "values": {"volume": 31.08}, "minus_measured": {"volume": 14.41}, "volume_above_measured_percent": 86.4, "magnetic_order": "antiferromagnetic", "vCPU_hours": 51, "longest_run": "Our DFT code, BLYP relaxation, unconverged (72 atoms, 24 k-points, spin-polarised, 31 steps): 31 min on 16 vCPUs (Intel Xeon)", "notes_on_the_results": {"notes": ["Its layers, chains or molecules are all but unbound in this functional, so its volume probably depends on where the relaxation stopped."]}}, {"method": "PBE", "program": "our DFT code", "values": {"volume": 17.76, "a": 13.648, "b": 6.693, "c": 14.733, "β": 108.15}, "minus_measured": {"volume": 1.09, "a": 0.252, "b": 0.096, "c": 0.443, "β": 0.03}, "volume_above_measured_percent": 6.6, "magnetic_order": "antiferromagnetic", "vCPU_hours": 35, "longest_run": "Our DFT code, PBE single point with band energies (144 atoms, 24 k-points, bands at 42 k-points, spin-polarised): 34 min on 16 vCPUs (Intel Xeon)"}, {"method": "PBEsol", "program": "our DFT code", "values": {"volume": 16.37, "a": 13.265, "b": 6.588, "c": 14.166, "β": 107.82}, "minus_measured": {"volume": -0.3, "a": -0.131, "b": -0.009, "c": -0.124, "β": -0.3}, "volume_above_measured_percent": -1.8, "magnetic_order": "antiferromagnetic", "vCPU_hours": 30, "longest_run": "Our DFT code, PBEsol single point with band energies (144 atoms, 24 k-points, bands at 11 k-points, spin-polarised): 15 min on 16 vCPUs (AMD EPYC)"}, {"method": "revPBE", "program": "our DFT code", "caution": "Some of these results are doubtful; see the notes after them.", "values": {"volume": 24.07}, "minus_measured": {"volume": 7.4}, "volume_above_measured_percent": 44.4, "magnetic_order": "antiferromagnetic", "vCPU_hours": 37, "longest_run": "Our DFT code, revPBE single point with band energies (144 atoms, 16 k-points, bands at 32 k-points, spin-polarised): 20 min on 16 vCPUs (Intel Xeon)", "notes_on_the_results": {"notes": ["Its layers, chains or molecules are all but unbound in this functional, so its volume probably depends on where the relaxation stopped."]}}, {"method": "RPBE", "program": "our DFT code", "caution": "Some of these results are doubtful; see the notes after them.", "values": {"volume": 26.71}, "minus_measured": {"volume": 10.04}, "volume_above_measured_percent": 60.2, "magnetic_order": "antiferromagnetic", "vCPU_hours": 41, "longest_run": "Our DFT code, RPBE relaxation (144 atoms, 15 k-points, spin-polarised, 2 steps): 15 min on 16 vCPUs (Intel Xeon)", "notes_on_the_results": {"notes": ["Its layers, chains or molecules are all but unbound in this functional, so its volume probably depends on where the relaxation stopped."]}}], "GGAs with dispersion forces": [{"method": "PBE+D3", "program": "our DFT code", "caution": "Some of these results are doubtful; see the notes after them.", "values": {"volume": 16.81, "a": 13.351, "b": 6.635, "c": 14.362, "β": 107.94}, "minus_measured": {"volume": 0.14, "a": -0.045, "b": 0.038, "c": 0.072, "β": -0.18}, "volume_above_measured_percent": 0.8, "magnetic_order": "antiferromagnetic", "vCPU_hours": 32, "longest_run": "Our DFT code, PBE+D3 single point with band energies (144 atoms, 24 k-points, bands at 23 k-points, spin-polarised): 22 min on 16 vCPUs (Intel Xeon)", "notes_on_the_results": {"notes": ["D3's coefficients change steeply with this crystal's size, which may have given it a false cell, energy, modulus or magnetic order."]}}, {"method": "revPBE+D3", "program": "our DFT code", "caution": "Some of these results are doubtful; see the notes after them.", "values": {"volume": 16.71, "a": 13.315, "b": 6.634, "c": 14.314, "β": 107.92}, "minus_measured": {"volume": 0.04, "a": -0.081, "b": 0.037, "c": 0.024, "β": -0.2}, "volume_above_measured_percent": 0.2, "magnetic_order": "antiferromagnetic", "vCPU_hours": 30, "longest_run": "Our DFT code, revPBE+D3 relaxation (144 atoms, 6 k-points, spin-polarised, 11 steps): 17 min on 16 vCPUs (Intel Xeon)", "notes_on_the_results": {"notes": ["D3's coefficients change steeply with this crystal's size, which may have given it a false cell, energy, modulus or magnetic order."]}}], "meta-GGAs": [{"method": "LAK", "program": "VASP 6.6.1", "values": {"volume": 17.67, "a": 13.629, "b": 6.671, "c": 14.667, "β": 107.47}, "minus_measured": {"volume": 1.0, "a": 0.233, "b": 0.074, "c": 0.377, "β": -0.65}, "volume_above_measured_percent": 6.0, "magnetic_order": "ferrimagnetic, undecided"}, {"method": "revTPSS", "program": "VASP 6.6.1", "values": {"volume": 16.84, "a": 13.489, "b": 6.63, "c": 14.258, "β": 108.03}, "minus_measured": {"volume": 0.17, "a": 0.093, "b": 0.033, "c": -0.032, "β": -0.09}, "volume_above_measured_percent": 1.0, "magnetic_order": "ferrimagnetic, undecided"}, {"method": "r²SCAN", "program": "our DFT code", "values": {"volume": 17.07, "a": 13.525, "b": 6.624, "c": 14.435, "β": 108.1}, "minus_measured": {"volume": 0.4, "a": 0.129, "b": 0.027, "c": 0.145, "β": -0.02}, "volume_above_measured_percent": 2.4, "magnetic_order": "antiferromagnetic", "vCPU_hours": 29, "longest_run": "Our DFT code, r²SCAN single point with band energies (144 atoms, 3×3×3 k-mesh, bands at 24 k-points, spin-polarised): 14 min on 16 vCPUs (Intel Xeon)"}, {"method": "r²SCAN+D3", "program": "our DFT code", "values": {"volume": 16.67, "a": 13.4, "b": 6.596, "c": 14.295, "β": 108.22}, "minus_measured": {"volume": 0.0, "a": 0.004, "b": -0.001, "c": 0.005, "β": 0.1}, "volume_above_measured_percent": 0.0, "magnetic_order": "antiferromagnetic", "vCPU_hours": 27, "longest_run": "Our DFT code, r²SCAN+D3 single point with band energies (144 atoms, 3×3×3 k-mesh, bands at 24 k-points, spin-polarised): 15 min on 16 vCPUs (AMD EPYC)"}, {"method": "r²SCAN+D4", "program": "our DFT code", "values": {"volume": 16.7, "a": 13.414, "b": 6.597, "c": 14.304, "β": 108.18}, "minus_measured": {"volume": 0.03, "a": 0.018, "b": 0.0, "c": 0.014, "β": 0.06}, "volume_above_measured_percent": 0.2, "magnetic_order": "antiferromagnetic", "vCPU_hours": 28, "longest_run": "Our DFT code, r²SCAN+D4 single point with band energies (144 atoms, 3×3×3 k-mesh, bands at 21 k-points, spin-polarised): 15 min on 16 vCPUs (Intel Xeon)"}, {"method": "r²SCAN+rVV10", "program": "our DFT code", "values": {"volume": 16.55, "a": 13.375, "b": 6.589, "c": 14.234, "β": 108.22}, "minus_measured": {"volume": -0.12, "a": -0.021, "b": -0.008, "c": -0.056, "β": 0.1}, "volume_above_measured_percent": -0.7, "magnetic_order": "antiferromagnetic", "vCPU_hours": 27, "longest_run": "Our DFT code, r²SCAN+rVV10 single point with band energies (144 atoms, 3×3×3 k-mesh, bands at 27 k-points, spin-polarised): 16 min on 16 vCPUs (AMD EPYC)"}], "functionals with a Hubbard U": [{"method": "PBE+U", "program": "our DFT code", "values": {"volume": 17.76, "a": 13.668, "b": 6.707, "c": 14.687, "β": 108.23}, "minus_measured": {"volume": 1.09, "a": 0.272, "b": 0.11, "c": 0.397, "β": 0.11}, "volume_above_measured_percent": 6.5, "magnetic_order": "antiferromagnetic", "vCPU_hours": 31, "longest_run": "Our DFT code, PBE+U single point with band energies (144 atoms, 24 k-points, bands at 66 k-points, spin-polarised): 32 min on 16 vCPUs (Intel Xeon)"}, {"method": "r²SCAN+U+rVV10", "program": "our DFT code", "values": {"volume": 16.57, "a": 13.394, "b": 6.596, "c": 14.221, "β": 108.27}, "minus_measured": {"volume": -0.1, "a": -0.002, "b": -0.001, "c": -0.069, "β": 0.15}, "volume_above_measured_percent": -0.6, "magnetic_order": "antiferromagnetic", "vCPU_hours": 39, "longest_run": "Our DFT code, r²SCAN+U+rVV10 single point with band energies (144 atoms, 24 k-points, bands at 22 k-points, spin-polarised): 23 min on 16 vCPUs (Intel Xeon)"}], "hybrid functionals": [{"method": "B3LYP", "program": "our DFT code", "values": {"volume": 18.42, "a": 13.903, "b": 6.702, "c": 14.893, "β": 107.1}, "minus_measured": {"volume": 1.75, "a": 0.507, "b": 0.105, "c": 0.603, "β": -1.02}, "volume_above_measured_percent": 10.5, "magnetic_order": "ferrimagnetic, undecided", "vCPU_hours": 35, "longest_run": "Our DFT code, B3LYP single point (72 atoms, 2 k-points, spin-polarised): 12 min on 32 vCPUs (AMD EPYC)"}, {"method": "HSE06+D3", "program": "our DFT code", "caution": "Some of these results are doubtful; see the notes after them.", "values": {"volume": 16.26, "a": 13.281, "b": 6.558, "c": 14.172, "β": 108.45}, "minus_measured": {"volume": -0.41, "a": -0.115, "b": -0.039, "c": -0.118, "β": 0.33}, "volume_above_measured_percent": -2.4, "magnetic_order": "ferrimagnetic, undecided", "vCPU_hours": 38, "longest_run": "Our DFT code, HSE06+D3 single point (72 atoms, 2 k-points, spin-polarised): 15 min on 32 vCPUs (AMD EPYC)", "notes_on_the_results": {"notes": ["D3's coefficients change steeply with this crystal's size, which may have given it a false cell, energy, modulus or magnetic order."]}}, {"method": "HSEsol", "program": "our DFT code", "values": {"volume": 16.38, "a": 13.348, "b": 6.558, "c": 14.187, "β": 108.3}, "minus_measured": {"volume": -0.29, "a": -0.048, "b": -0.039, "c": -0.103, "β": 0.18}, "volume_above_measured_percent": -1.8, "magnetic_order": "ferrimagnetic, undecided", "vCPU_hours": 95, "longest_run": "Our DFT code, HSEsol relaxation (72 atoms, 2 k-points, spin-polarised, 8 steps): 37 min on 32 vCPUs (AMD EPYC)"}, {"method": "PBE0", "program": "our DFT code", "values": {"volume": 17.2, "a": 13.573, "b": 6.622, "c": 14.502, "β": 108.23}, "minus_measured": {"volume": 0.53, "a": 0.177, "b": 0.025, "c": 0.212, "β": 0.11}, "volume_above_measured_percent": 3.2, "magnetic_order": "ferrimagnetic, undecided", "vCPU_hours": 35, "longest_run": "Our DFT code, PBE0 single point (72 atoms, 2 k-points, spin-polarised): 11 min on 32 vCPUs (AMD EPYC)"}, {"method": "r²SCAN0", "program": "our DFT code", "values": {"volume": 16.86, "a": 13.508, "b": 6.587, "c": 14.357, "β": 108.19}, "minus_measured": {"volume": 0.19, "a": 0.112, "b": -0.01, "c": 0.067, "β": 0.07}, "volume_above_measured_percent": 1.1, "magnetic_order": "ferrimagnetic, undecided", "vCPU_hours": 35, "longest_run": "Our DFT code, r²SCAN0 single point (72 atoms, 2 k-points, spin-polarised): 11 min on 32 vCPUs (AMD EPYC)"}, {"method": "r²SCANh", "program": "our DFT code", "values": {"volume": 17.0, "a": 13.52, "b": 6.61, "c": 14.408, "β": 108.1}, "minus_measured": {"volume": 0.33, "a": 0.124, "b": 0.013, "c": 0.118, "β": -0.02}, "volume_above_measured_percent": 2.0, "magnetic_order": "ferrimagnetic, undecided", "vCPU_hours": 37, "longest_run": "Our DFT code, r²SCANh single point (72 atoms, 2 k-points, spin-polarised): 17 min on 32 vCPUs (AMD EPYC)"}]}, "without_a_value": [{"methods": ["BEEF-vdW in VASP", "vdW-DF2 in VASP", "rev-vdW-DF2 in VASP", "optB86b-vdW in VASP", "optB88-vdW in VASP", "vdW-DF-cx in VASP", "vdW-DF3-opt2 in VASP", "rVV10 in VASP", "r²SCAN in VASP"], "why": "It gave no result. It was stopped before it finished."}, {"methods": ["SCAN in VASP"], "why": "Our set-up doesn't run it."}, {"methods": ["OFR2 in VASP"], "why": "Our set-up doesn't run it."}], "notes_on_the_results": {"notes_on_several_methods": [{"methods": ["LDA", "BLYP", "revPBE", "RPBE"], "note": "Its relaxation moved far from the starting structure, so its bonding may differ from the real crystal's."}]}}